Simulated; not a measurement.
{"formula": "Cr2O3", "space_group": "R-3c", "property": "formation and cohesive energy", "units": {"formation energy": "eV per atom", "cohesive energy": "eV per atom"}, "notes": ["A measured enthalpy of formation is usually for about 298 K, and from the elements in their standard states. It includes zero-point motion and the heat that the compound and its elements take up from 0 K, which a calculated formation energy leaves out.", "The measured volume is a single paper's, mostly at room temperature, and other papers' can differ from it by 1 or 2%.", "The starting structure is a measured one from the Crystallography Open Database, with 10 atoms in the primitive cell.", "The ground states with a U are in r²SCAN+U (U = 1 eV on Cr) and PBE+U (U = 2.8 eV on Cr).", "Each ground state has the lowest of a few collinear magnetic orders, which needn't be the real crystal's.", "A method without structure_from relaxed the crystal itself. Its time sums all of its runs on this crystal, with any search of magnetic orders. A method with structure_from starts from that ground state, whose runs its time leaves out, and so does one with relaxed_again_from, which then relaxes the crystal by its own method. Runs on elements and free atoms, which many crystals share, are mostly left out too. Machines differ, so like runs' times can differ severalfold. K-points are counted before symmetry."], "measured": [{"quantity": "enthalpy of formation", "value": -2.352, "conditions": "at room temperature, taken here to be of the form with space group R-3c", "source": "quoted by Friedrich et al., arXiv:1811.08952, 2018"}, {"quantity": "cohesive energy", "value": 5.55, "conditions": "as an enthalpy, which we made from the first enthalpy of formation above and the elements' measured enthalpies of atomisation at 298 K", "source": "for the elements, McBride et al., NASA Glenn Coefficients for Calculating Thermodynamic Properties of Individual Species, 2002; Cox et al., CODATA Key Values for Thermodynamics, 1989", "remark": "Vibrations, and the free atoms' spin–orbit coupling, usually put such a value below the cohesive energy that is calculated without them, most of all with light or with heavy elements."}], "calculated": {"learned potentials": [{"method": "PET-OMATPES (a learned potential that was trained on r²SCAN), at its own relaxed structure and not DFT's", "program": "UPET 0.3.1; MACE 0.3.16; ASE 3.30", "values": {"formation energy": -2.479}, "minus_measured": {"formation energy": -0.127}, "vCPU_hours": 0.4, "longest_run": "The learned potentials MACE-MPA-0, PET-MAD, PET-OMat and PET-OMATPES, relaxation in each (8 atoms): 48 s on 4 vCPUs (AMD EPYC)"}], "the local density approximation": [{"method": "LDA", "program": "our DFT code", "notes": ["Its PAW files were made for PBE, and in tests two programs' LDA formation energies typically differed by 0.01 eV per atom, and by 0.02 in oxides."], "values": {"formation energy": -2.202}, "minus_measured": {"formation energy": 0.15}, "volume_above_measured_percent": -8.1, "magnetic_order": "antiferromagnetic", "vCPU_hours": 2.1, "longest_run": "Our DFT code, LDA relaxation (10 atoms, 6×6×6 k-mesh, spin-polarised, 6 steps): 2.5 min on 4 vCPUs (Intel Xeon)"}], "GGAs": [{"method": "BLYP", "program": "our DFT code", "values": {"formation energy": -2.122}, "minus_measured": {"formation energy": 0.23}, "volume_above_measured_percent": 4.2, "magnetic_order": "antiferromagnetic", "vCPU_hours": 0.42, "longest_run": "Our DFT code, BLYP single point (20 atoms, 64 k-points, spin-polarised, light settings): 42 s on 4 vCPUs (Intel Xeon)"}, {"method": "PBE", "program": "VASP 6.6.1", "values": {"formation energy": -1.979}, "minus_measured": {"formation energy": 0.373}, "volume_above_measured_percent": 0.9, "magnetic_order": "antiferromagnetic"}, {"method": "PBE", "program": "our DFT code", "values": {"formation energy": -1.975}, "minus_measured": {"formation energy": 0.377}, "volume_above_measured_percent": 0.8, "magnetic_order": "antiferromagnetic", "vCPU_hours": 0.48, "longest_run": "Our DFT code, PBE relaxation (20 atoms, 48 k-points, spin-polarised, 7 steps): 48 s on 16 vCPUs (Intel Xeon)"}, {"method": "PBEsol", "program": "our DFT code", "values": {"formation energy": -2.013}, "minus_measured": {"formation energy": 0.339}, "volume_above_measured_percent": -3.6, "magnetic_order": "antiferromagnetic", "vCPU_hours": 0.41, "longest_run": "Our DFT code, PBEsol relaxation (20 atoms, 60 k-points, spin-polarised, 7 steps): 39 s on 16 vCPUs (Intel Xeon)"}, {"method": "PBEsol", "program": "VASP 6.6.1", "values": {"formation energy": -2.022}, "minus_measured": {"formation energy": 0.33}, "volume_above_measured_percent": -3.5, "magnetic_order": "antiferromagnetic"}, {"method": "revPBE", "program": "our DFT code", "values": {"formation energy": -1.847}, "minus_measured": {"formation energy": 0.505}, "volume_above_measured_percent": 3.1, "magnetic_order": "antiferromagnetic", "vCPU_hours": 0.29, "longest_run": "Our DFT code, revPBE single point (20 atoms, 32 k-points, spin-polarised, light settings): 33 s on 4 vCPUs (Intel Xeon)"}, {"method": "RPBE", "program": "our DFT code", "values": {"formation energy": -1.842}, "minus_measured": {"formation energy": 0.51}, "volume_above_measured_percent": 3.9, "magnetic_order": "antiferromagnetic", "vCPU_hours": 0.36, "longest_run": "Our DFT code, RPBE single point with band energies (10 atoms, 432 k-points, bands at 12 k-points, spin-polarised): 1.7 min on 4 vCPUs (Intel Xeon)"}], "GGAs with dispersion forces": [{"method": "BEEF-vdW", "program": "VASP 6.6.1", "values": {"formation energy": -2.03}, "minus_measured": {"formation energy": 0.322}, "volume_above_measured_percent": 3.1, "magnetic_order": "antiferromagnetic"}, {"method": "optB86b-vdW", "program": "VASP 6.6.1", "values": {"formation energy": -2.146}, "minus_measured": {"formation energy": 0.206}, "volume_above_measured_percent": -1.2, "magnetic_order": "antiferromagnetic"}, {"method": "optB88-vdW", "program": "VASP 6.6.1", "values": {"formation energy": -2.249}, "minus_measured": {"formation energy": 0.103}, "volume_above_measured_percent": 0.1, "magnetic_order": "antiferromagnetic"}, {"method": "PBE+D3", "program": "our DFT code", "values": {"formation energy": -1.99}, "minus_measured": {"formation energy": 0.362}, "volume_above_measured_percent": -1.0, "magnetic_order": "antiferromagnetic", "vCPU_hours": 0.37, "longest_run": "Our DFT code, PBE+D3 relaxation (10 atoms, 98 k-points, spin-polarised, 7 steps): 38 s on 4 vCPUs (Intel Xeon)"}, {"method": "rev-vdW-DF2", "program": "VASP 6.6.1", "values": {"formation energy": -2.129}, "minus_measured": {"formation energy": 0.223}, "volume_above_measured_percent": -1.1, "magnetic_order": "antiferromagnetic"}, {"method": "revPBE+D3", "program": "our DFT code", "values": {"formation energy": -1.885}, "minus_measured": {"formation energy": 0.467}, "volume_above_measured_percent": -0.5, "magnetic_order": "antiferromagnetic", "vCPU_hours": 0.47, "longest_run": "Our DFT code, revPBE+D3 single point with band energies (10 atoms, 432 k-points, bands at 55 k-points, spin-polarised): 67 s on 4 vCPUs (Intel Xeon)"}, {"method": "rVV10", "program": "VASP 6.6.1", "values": {"formation energy": -2.175}, "minus_measured": {"formation energy": 0.177}, "volume_above_measured_percent": 2.3, "magnetic_order": "antiferromagnetic"}, {"method": "vdW-DF-cx", "program": "VASP 6.6.1", "values": {"formation energy": -2.081}, "minus_measured": {"formation energy": 0.271}, "volume_above_measured_percent": -2.3, "magnetic_order": "antiferromagnetic"}, {"method": "vdW-DF2", "program": "VASP 6.6.1", "values": {"formation energy": -2.325}, "minus_measured": {"formation energy": 0.027}, "volume_above_measured_percent": 6.8, "magnetic_order": "antiferromagnetic"}, {"method": "vdW-DF3-opt2", "program": "VASP 6.6.1", "values": {"formation energy": -2.16}, "minus_measured": {"formation energy": 0.192}, "volume_above_measured_percent": -1.6, "magnetic_order": "antiferromagnetic"}, {"method": "BEEF-vdW, with its ensemble's spread", "program": "VASP 6.6.1", "relaxed_again_from": "r²SCAN+U", "magnetic_order_of_its_ground_state": "antiferromagnetic", "uncertainty_of_the_calculation": {"formation energy": 0.3}, "values": {"formation energy": -2.03}, "minus_measured": {"formation energy": 0.322}}], "meta-GGAs": [{"method": "LAK", "program": "VASP 6.6.1", "values": {"formation energy": -2.531}, "minus_measured": {"formation energy": -0.179}, "volume_above_measured_percent": 3.2, "magnetic_order": "antiferromagnetic"}, {"method": "MS2", "program": "VASP 6.6.1", "values": {"formation energy": -2.358}, "minus_measured": {"formation energy": -0.006}, "volume_above_measured_percent": -0.1, "magnetic_order": "antiferromagnetic"}, {"method": "r²SCAN", "program": "our DFT code", "values": {"formation energy": -2.435, "cohesive energy": 5.53}, "minus_measured": {"formation energy": -0.083, "cohesive energy": -0.02}, "volume_above_measured_percent": -0.2, "magnetic_order": "antiferromagnetic", "vCPU_hours": 0.63, "longest_run": "Our DFT code, r²SCAN single point with band energies (10 atoms, 432 k-points, bands at 12 k-points, spin-polarised): 81 s on 4 vCPUs (Intel Xeon)"}, {"method": "r²SCAN", "program": "VASP 6.6.1", "values": {"formation energy": -2.453, "cohesive energy": 5.52}, "minus_measured": {"formation energy": -0.101, "cohesive energy": -0.03}, "volume_above_measured_percent": 0.0, "magnetic_order": "antiferromagnetic"}, {"method": "r²SCAN", "program": "ABINIT 10.8.3", "notes": ["With this program's PAW files, the formation energies of some oxides, nitrides and fluorides lay 0.04 to 0.07 eV per atom from another program's in tests."], "values": {"formation energy": -2.442}, "minus_measured": {"formation energy": -0.09}, "volume_above_measured_percent": 0.0, "magnetic_order": "antiferromagnetic"}, {"method": "r²SCAN+D3", "program": "our DFT code", "values": {"formation energy": -2.453}, "minus_measured": {"formation energy": -0.101}, "volume_above_measured_percent": -0.9, "magnetic_order": "antiferromagnetic", "vCPU_hours": 0.85, "longest_run": "Our DFT code, r²SCAN+D3 single point with band energies (10 atoms, 432 k-points, bands at 12 k-points, spin-polarised): 89 s on 4 vCPUs (Intel Xeon)"}, {"method": "r²SCAN+D4", "program": "our DFT code", "values": {"formation energy": -2.508}, "minus_measured": {"formation energy": -0.156}, "volume_above_measured_percent": -1.0, "magnetic_order": "antiferromagnetic", "vCPU_hours": 0.49, "longest_run": "Our DFT code, r²SCAN+D4 relaxation (10 atoms, 98 k-points, spin-polarised, 6 steps): 40 s on 4 vCPUs (Intel Xeon)"}, {"method": "r²SCAN+rVV10", "program": "our DFT code", "values": {"formation energy": -2.488, "cohesive energy": 5.7}, "minus_measured": {"formation energy": -0.136, "cohesive energy": 0.15}, "volume_above_measured_percent": -0.9, "magnetic_order": "antiferromagnetic", "vCPU_hours": 0.9, "longest_run": "Our DFT code, r²SCAN+rVV10 relaxation (10 atoms, 98 k-points, spin-polarised, 6 steps): 53 s on 4 vCPUs (Intel Xeon)"}, {"method": "SCAN", "program": "VASP 6.6.1", "values": {"formation energy": -2.533}, "minus_measured": {"formation energy": -0.181}, "volume_above_measured_percent": -0.4, "magnetic_order": "antiferromagnetic"}], "functionals with a Hubbard U": [{"method": "PBE+U", "program": "our DFT code", "is_fitted_to_such_measurements": true, "notes": ["The reference energies of O₂, F₂, Cl₂ and each metal with a U, and most values of U, were fitted to measured formation enthalpies, which may have included this crystal's."], "values": {"formation energy": -2.342}, "minus_measured": {"formation energy": 0.01}, "volume_above_measured_percent": 3.9, "magnetic_order": "antiferromagnetic", "vCPU_hours": 0.32, "longest_run": "Our DFT code, PBE+U relaxation (10 atoms, 108 k-points, spin-polarised, 5 steps): 38 s on 4 vCPUs (Intel Xeon)"}, {"method": "r²SCAN+U", "program": "our DFT code", "is_fitted_to_such_measurements": true, "notes": ["The reference energies of O₂, F₂, Cl₂ and each metal with a U, and most values of U, were fitted to measured formation enthalpies, which may have included this crystal's."], "values": {"formation energy": -2.375}, "minus_measured": {"formation energy": -0.023}, "volume_above_measured_percent": 0.7, "magnetic_order": "antiferromagnetic", "vCPU_hours": 0.73, "longest_run": "Our DFT code, r²SCAN+U single point (10 atoms, 432 k-points, spin-polarised): 3.4 min on 4 vCPUs (Intel Xeon)"}], "hybrid functionals": [{"method": "B3LYP", "program": "our DFT code", "values": {"formation energy": -2.48}, "minus_measured": {"formation energy": -0.128}, "volume_above_measured_percent": 2.3, "magnetic_order": "antiferromagnetic", "vCPU_hours": 2.5, "longest_run": "Our DFT code, B3LYP single point with band energies (10 atoms, 108 k-points, bands at 4 k-points, spin-polarised): 2.4 min on 16 vCPUs (Intel Xeon)"}, {"method": "HSE06", "program": "our DFT code", "values": {"formation energy": -2.354}, "minus_measured": {"formation energy": -0.002}, "volume_above_measured_percent": -0.3, "magnetic_order": "antiferromagnetic", "vCPU_hours": 3.2, "longest_run": "Our DFT code, HSE06 single point with band energies (10 atoms, 108 k-points, bands at 4 k-points, spin-polarised): 4.4 min on 16 vCPUs (Intel Xeon)"}, {"method": "HSE06+D3", "program": "our DFT code", "values": {"formation energy": -2.384}, "minus_measured": {"formation energy": -0.032}, "volume_above_measured_percent": -2.0, "magnetic_order": "antiferromagnetic", "vCPU_hours": 4.1, "longest_run": "Our DFT code, HSE06 single point with band energies (10 atoms, 108 k-points, bands at 4 k-points, spin-polarised): 5.1 min on 16 vCPUs (Intel Xeon)"}, {"method": "HSEsol", "program": "our DFT code", "values": {"formation energy": -2.441}, "minus_measured": {"formation energy": -0.089}, "volume_above_measured_percent": -2.8, "magnetic_order": "antiferromagnetic", "vCPU_hours": 4.8, "longest_run": "Our DFT code, HSEsol relaxation (10 atoms, 4×4×4 k-mesh, spin-polarised, 6 steps): 9.4 min on 16 vCPUs (Intel Xeon)"}, {"method": "PBE0", "program": "our DFT code", "values": {"formation energy": -2.364}, "minus_measured": {"formation energy": -0.012}, "volume_above_measured_percent": -0.3, "magnetic_order": "antiferromagnetic", "vCPU_hours": 2.3, "longest_run": "Our DFT code, PBE0 single point with band energies (10 atoms, 108 k-points, bands at 4 k-points, spin-polarised): 2.3 min on 16 vCPUs (Intel Xeon)"}, {"method": "r²SCAN0", "program": "our DFT code", "values": {"formation energy": -2.607}, "minus_measured": {"formation energy": -0.255}, "volume_above_measured_percent": -1.0, "magnetic_order": "antiferromagnetic", "vCPU_hours": 2.7, "longest_run": "Our DFT code, r²SCAN0 single point with band energies (10 atoms, 108 k-points, bands at 4 k-points, spin-polarised): 2.4 min on 16 vCPUs (Intel Xeon)"}, {"method": "r²SCANh", "program": "our DFT code", "values": {"formation energy": -2.517}, "minus_measured": {"formation energy": -0.165}, "volume_above_measured_percent": -0.4, "magnetic_order": "antiferromagnetic", "vCPU_hours": 2.6, "longest_run": "Our DFT code, r²SCANh relaxation (10 atoms, 4×4×4 k-mesh, spin-polarised, 4 steps): 2.3 min on 16 vCPUs (Intel Xeon)"}], "the RPA": [{"method": "RPA", "program": "VASP 6.6.1", "structure_from": "r²SCAN+U", "magnetic_order_of_its_ground_state": "antiferromagnetic", "qualified_as": {"formation energy": "from antiferromagnetic bcc Cr and O₂ molecules"}, "uncertainty_of_the_calculation": {"formation energy": 0.05, "cohesive energy": 0.07}, "notes": ["In our tests on six magnetic compounds with O, S or F and no f element, VASP's RPA missed the measured formation enthalpies by 0.05 eV per atom on average (r²SCAN by 0.08), and bound NiO 0.12 too weakly.", "The RPA's orbitals, r²SCAN's and not PBEsol's, were chosen here partly because they matched measured energies and volumes slightly better, in tests that may have included this crystal."], "values": {"formation energy": -2.29, "cohesive energy": 5.22}, "minus_measured": {"formation energy": 0.06, "cohesive energy": -0.33}}]}, "without_a_value": [{"methods": ["AM05 in VASP"], "why": "It ran, and gave no value of this that we count. Its report says: Elemental O couldn't be calculated in AM05, so there is no formation energy."}, {"methods": ["revTPSS in VASP"], "why": "It gave no result. The electrons did not reach self-consistency."}, {"methods": ["r²SCAN-L in VASP"], "why": "Our set-up doesn't run it."}, {"methods": ["OFR2 in VASP"], "why": "Our set-up doesn't run it."}, {"methods": ["AFQMC on cohesion"], "why": "Our set-up doesn't run it: As it's set up here, AFQMC walks closed shells at one k-point, so it takes only an insulator without moments, and this crystal isn't one."}, {"methods": ["diffusion Monte Carlo on cohesion"], "why": "Our set-up doesn't run it: As it's set up here, diffusion Monte Carlo takes only an insulator without moments, and this crystal isn't one."}]}